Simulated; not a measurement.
{"formula": "CaAl4O7", "space_group": "C2/c", "property": "cell", "units": {"volume": "Å³ per atom", "a": "Å", "b": "Å", "c": "Å", "β": "degrees"}, "notes": ["The measured volume is a single paper's, mostly at room temperature, and other papers' can differ from it by 1 or 2%.", "A calculated cell leaves out zero-point and thermal expansion, unless its method names them.", "The starting structure is a measured one from the Crystallography Open Database, with 24 atoms in the primitive cell.", "The measured cell has been carried to the calculated one's setting, which needn't be its paper's.", "A method without structure_from relaxed the crystal itself. Its time sums all of its runs on this crystal, with any search of magnetic orders. A method with structure_from starts from that ground state, whose runs its time leaves out, and so does one with relaxed_again_from, which then relaxes the crystal by its own method. Runs on elements and free atoms, which many crystals share, are mostly left out too. Machines differ, so like runs' times can differ severalfold. K-points are counted before symmetry."], "measured": [{"quantity": "volume", "value": 12.42, "conditions": "at 295 K", "source": "Personal communication to COD, 2012; COD 3500014"}, {"quantity": "a", "value": 12.886, "conditions": "at 295 K", "source": "Personal communication to COD, 2012; COD 3500014"}, {"quantity": "b", "value": 8.883, "conditions": "at 295 K", "source": "Personal communication to COD, 2012; COD 3500014"}, {"quantity": "c", "value": 5.442, "conditions": "at 295 K", "source": "Personal communication to COD, 2012; COD 3500014"}, {"quantity": "β", "value": 106.9, "conditions": "at 295 K", "source": "Personal communication to COD, 2012; COD 3500014"}], "calculated": {"learned potentials": [{"method": "MACE-MPA-0 (a learned potential that was trained on PBE), at its own relaxed structure and not DFT's", "program": "UPET 0.3.1; MACE 0.3.16; ASE 3.30", "calculation": "a look by learned potentials", "values": {"volume": 12.83}, "minus_measured": {"volume": 0.41}, "vCPU_hours": 1.3, "longest_run": "The learned potentials MACE-MPA-0, PET-MAD, PET-OMat and PET-OMATPES, relaxation in each (84 atoms): 1.8 min on 4 vCPUs (Intel Xeon)", "time_is_shared_with": ["PET-MAD", "PET-OMATPES", "PET-OMat"]}, {"method": "PET-MAD (a learned potential that was trained on r²SCAN), at its own relaxed structure and not DFT's", "program": "UPET 0.3.1; MACE 0.3.16; ASE 3.30", "calculation": "a look by learned potentials", "values": {"volume": 12.45}, "minus_measured": {"volume": 0.03}, "vCPU_hours": 1.3, "longest_run": "The learned potentials MACE-MPA-0, PET-MAD, PET-OMat and PET-OMATPES, relaxation in each (84 atoms): 1.8 min on 4 vCPUs (Intel Xeon)", "time_is_shared_with": ["PET-OMATPES", "PET-OMat", "MACE-MPA-0"]}, {"method": "PET-OMat (a learned potential that was trained on PBE), at its own relaxed structure and not DFT's", "program": "UPET 0.3.1; MACE 0.3.16; ASE 3.30", "calculation": "a look by learned potentials", "values": {"volume": 12.78}, "minus_measured": {"volume": 0.36}, "vCPU_hours": 1.3, "longest_run": "The learned potentials MACE-MPA-0, PET-MAD, PET-OMat and PET-OMATPES, relaxation in each (84 atoms): 1.8 min on 4 vCPUs (Intel Xeon)", "time_is_shared_with": ["PET-MAD", "PET-OMATPES", "MACE-MPA-0"]}, {"method": "PET-OMATPES (a learned potential that was trained on r²SCAN), at its own relaxed structure and not DFT's", "program": "UPET 0.3.1; MACE 0.3.16; ASE 3.30", "calculation": "a look by learned potentials", "values": {"volume": 12.44}, "minus_measured": {"volume": 0.02}, "vCPU_hours": 1.3, "longest_run": "The learned potentials MACE-MPA-0, PET-MAD, PET-OMat and PET-OMATPES, relaxation in each (84 atoms): 1.8 min on 4 vCPUs (Intel Xeon)", "time_is_shared_with": ["PET-MAD", "PET-OMat", "MACE-MPA-0"]}], "the local density approximation": [{"method": "LDA", "program": "our DFT code", "values": {"volume": 12.05, "a": 12.766, "b": 8.815, "c": 5.383, "β": 107.3}, "minus_measured": {"volume": -0.37, "a": -0.12, "b": -0.068, "c": -0.059, "β": 0.4}, "volume_above_measured_percent": -3.0, "vCPU_hours": 0.074, "longest_run": "Our DFT code, LDA single point (24 atoms, 135 k-points): 12 s on 4 vCPUs (AMD EPYC)"}], "GGAs": [{"method": "AM05", "program": "VASP 6.6.1", "values": {"volume": 12.52, "a": 12.927, "b": 8.921, "c": 5.449, "β": 106.97}, "minus_measured": {"volume": 0.1, "a": 0.041, "b": 0.038, "c": 0.007, "β": 0.07}, "volume_above_measured_percent": 0.8}, {"method": "BLYP", "program": "our DFT code", "values": {"volume": 13.0, "a": 13.014, "b": 8.998, "c": 5.534, "β": 105.6}, "minus_measured": {"volume": 0.58, "a": 0.128, "b": 0.115, "c": 0.092, "β": -1.3}, "volume_above_measured_percent": 4.7, "vCPU_hours": 0.12, "longest_run": "Our DFT code, BLYP single point (24 atoms, 36 k-points, spin-polarised): 14 s on 4 vCPUs (AMD EPYC)"}, {"method": "PBE", "program": "VASP 6.6.1", "values": {"volume": 12.77, "a": 12.968, "b": 8.962, "c": 5.493, "β": 106.23}, "minus_measured": {"volume": 0.35, "a": 0.082, "b": 0.079, "c": 0.051, "β": -0.67}, "volume_above_measured_percent": 2.8}, {"method": "PBE", "program": "our DFT code", "values": {"volume": 12.78, "a": 12.972, "b": 8.963, "c": 5.494, "β": 106.26}, "minus_measured": {"volume": 0.36, "a": 0.086, "b": 0.08, "c": 0.052, "β": -0.64}, "volume_above_measured_percent": 2.9, "vCPU_hours": 0.12, "longest_run": "Our DFT code, PBE single point (24 atoms, 36 k-points, spin-polarised): 9 s on 4 vCPUs (AMD EPYC)"}, {"method": "PBEsol", "program": "our DFT code", "values": {"volume": 12.44, "a": 12.89, "b": 8.903, "c": 5.439, "β": 106.96}, "minus_measured": {"volume": 0.02, "a": 0.004, "b": 0.02, "c": -0.003, "β": 0.06}, "volume_above_measured_percent": 0.2, "vCPU_hours": 0.097, "longest_run": "Our DFT code, PBEsol single point (24 atoms, 36 k-points, spin-polarised): 14 s on 4 vCPUs (AMD EPYC)"}, {"method": "PBEsol", "program": "VASP 6.6.1", "values": {"volume": 12.45, "a": 12.891, "b": 8.908, "c": 5.441, "β": 106.96}, "minus_measured": {"volume": 0.03, "a": 0.005, "b": 0.025, "c": -0.001, "β": 0.06}, "volume_above_measured_percent": 0.3}, {"method": "revPBE", "program": "our DFT code", "values": {"volume": 13.05, "a": 13.066, "b": 9.021, "c": 5.531, "β": 106.08}, "minus_measured": {"volume": 0.63, "a": 0.18, "b": 0.138, "c": 0.089, "β": -0.82}, "volume_above_measured_percent": 5.1, "vCPU_hours": 0.11, "longest_run": "Our DFT code, revPBE single point (24 atoms, 36 k-points, spin-polarised): 13 s on 4 vCPUs (AMD EPYC)"}, {"method": "RPBE", "program": "our DFT code", "values": {"volume": 13.14, "a": 13.095, "b": 9.038, "c": 5.543, "β": 106}, "minus_measured": {"volume": 0.72, "a": 0.209, "b": 0.155, "c": 0.101, "β": -0.9}, "volume_above_measured_percent": 5.8, "vCPU_hours": 0.11, "longest_run": "Our DFT code, RPBE single point (24 atoms, 36 k-points, spin-polarised): 13 s on 4 vCPUs (AMD EPYC)"}], "GGAs with dispersion forces": [{"method": "BEEF-vdW", "program": "VASP 6.6.1", "values": {"volume": 12.86, "a": 12.966, "b": 8.974, "c": 5.511, "β": 105.68}, "minus_measured": {"volume": 0.44, "a": 0.08, "b": 0.091, "c": 0.069, "β": -1.22}, "volume_above_measured_percent": 3.6}, {"method": "optB86b-vdW", "program": "VASP 6.6.1", "values": {"volume": 12.55, "a": 12.871, "b": 8.915, "c": 5.466, "β": 106.14}, "minus_measured": {"volume": 0.13, "a": -0.015, "b": 0.032, "c": 0.024, "β": -0.76}, "volume_above_measured_percent": 1.1}, {"method": "optB88-vdW", "program": "VASP 6.6.1", "values": {"volume": 12.6, "a": 12.87, "b": 8.92, "c": 5.475, "β": 105.86}, "minus_measured": {"volume": 0.18, "a": -0.016, "b": 0.037, "c": 0.033, "β": -1.04}, "volume_above_measured_percent": 1.4}, {"method": "PBE+D3", "program": "our DFT code", "values": {"volume": 12.52, "a": 12.855, "b": 8.906, "c": 5.46, "β": 106.05}, "minus_measured": {"volume": 0.1, "a": -0.031, "b": 0.023, "c": 0.018, "β": -0.85}, "volume_above_measured_percent": 0.8, "vCPU_hours": 0.099, "longest_run": "Our DFT code, PBE+D3 single point (24 atoms, 36 k-points, spin-polarised): 9 s on 4 vCPUs (AMD EPYC)"}, {"method": "rev-vdW-DF2", "program": "VASP 6.6.1", "values": {"volume": 12.58, "a": 12.877, "b": 8.92, "c": 5.471, "β": 106.08}, "minus_measured": {"volume": 0.16, "a": -0.009, "b": 0.037, "c": 0.029, "β": -0.82}, "volume_above_measured_percent": 1.3}, {"method": "revPBE+D3", "program": "our DFT code", "values": {"volume": 12.53, "a": 12.827, "b": 8.911, "c": 5.463, "β": 105.68}, "minus_measured": {"volume": 0.11, "a": -0.059, "b": 0.028, "c": 0.021, "β": -1.22}, "volume_above_measured_percent": 0.9, "vCPU_hours": 0.1, "longest_run": "Our DFT code, revPBE+D3 single point (24 atoms, 36 k-points, spin-polarised): 14 s on 4 vCPUs (AMD EPYC)"}, {"method": "rVV10", "program": "VASP 6.6.1", "values": {"volume": 12.75, "a": 12.906, "b": 8.952, "c": 5.503, "β": 105.66}, "minus_measured": {"volume": 0.33, "a": 0.02, "b": 0.069, "c": 0.061, "β": -1.24}, "volume_above_measured_percent": 2.7}, {"method": "vdW-DF-cx", "program": "VASP 6.6.1", "values": {"volume": 12.52, "a": 12.872, "b": 8.914, "c": 5.457, "β": 106.37}, "minus_measured": {"volume": 0.1, "a": -0.014, "b": 0.031, "c": 0.015, "β": -0.53}, "volume_above_measured_percent": 0.8}, {"method": "vdW-DF2", "program": "VASP 6.6.1", "values": {"volume": 13.08, "a": 12.995, "b": 9.012, "c": 5.552, "β": 105.13}, "minus_measured": {"volume": 0.66, "a": 0.109, "b": 0.129, "c": 0.11, "β": -1.77}, "volume_above_measured_percent": 5.3}, {"method": "vdW-DF3-opt2", "program": "VASP 6.6.1", "values": {"volume": 12.52, "a": 12.859, "b": 8.908, "c": 5.463, "β": 106.14}, "minus_measured": {"volume": 0.1, "a": -0.027, "b": 0.025, "c": 0.021, "β": -0.76}, "volume_above_measured_percent": 0.9}], "meta-GGAs": [{"method": "LAK", "program": "VASP 6.6.1", "values": {"volume": 12.53, "a": 12.862, "b": 8.89, "c": 5.473, "β": 106.01}, "minus_measured": {"volume": 0.11, "a": -0.024, "b": 0.007, "c": 0.031, "β": -0.89}, "volume_above_measured_percent": 0.9}, {"method": "MS2", "program": "VASP 6.6.1", "values": {"volume": 12.41, "a": 12.865, "b": 8.881, "c": 5.442, "β": 106.71}, "minus_measured": {"volume": -0.01, "a": -0.021, "b": -0.002, "c": 0.0, "β": -0.19}, "volume_above_measured_percent": -0.1}, {"method": "revTPSS", "program": "VASP 6.6.1", "values": {"volume": 12.58, "a": 12.95, "b": 8.935, "c": 5.461, "β": 107.2}, "minus_measured": {"volume": 0.16, "a": 0.064, "b": 0.052, "c": 0.019, "β": 0.3}, "volume_above_measured_percent": 1.3}, {"method": "r²SCAN", "program": "our DFT code", "values": {"volume": 12.42, "a": 12.855, "b": 8.876, "c": 5.449, "β": 106.51}, "minus_measured": {"volume": 0.0, "a": -0.031, "b": -0.007, "c": 0.007, "β": -0.39}, "volume_above_measured_percent": 0.0, "vCPU_hours": 0.13, "longest_run": "Our DFT code, r²SCAN single point (24 atoms, 36 k-points, spin-polarised): 15 s on 4 vCPUs (AMD EPYC)"}, {"method": "r²SCAN", "program": "VASP 6.6.1", "values": {"volume": 12.4, "a": 12.842, "b": 8.872, "c": 5.448, "β": 106.42}, "minus_measured": {"volume": -0.02, "a": -0.044, "b": -0.011, "c": 0.006, "β": -0.48}, "volume_above_measured_percent": -0.1}, {"method": "r²SCAN", "program": "ABINIT 10.8.3", "values": {"volume": 12.42, "a": 12.842, "b": 8.874, "c": 5.452, "β": 106.35}, "minus_measured": {"volume": 0.0, "a": -0.044, "b": -0.009, "c": 0.01, "β": -0.55}, "volume_above_measured_percent": 0.0}, {"method": "r²SCAN+D3", "program": "our DFT code", "values": {"volume": 12.31, "a": 12.812, "b": 8.848, "c": 5.434, "β": 106.48}, "minus_measured": {"volume": -0.11, "a": -0.074, "b": -0.035, "c": -0.008, "β": -0.42}, "volume_above_measured_percent": -0.9, "vCPU_hours": 0.11, "longest_run": "Our DFT code, r²SCAN+D3 single point (24 atoms, 36 k-points, spin-polarised): 15 s on 4 vCPUs (AMD EPYC)"}, {"method": "r²SCAN+D4", "program": "our DFT code", "values": {"volume": 12.32, "a": 12.813, "b": 8.852, "c": 5.436, "β": 106.41}, "minus_measured": {"volume": -0.1, "a": -0.073, "b": -0.031, "c": -0.006, "β": -0.49}, "volume_above_measured_percent": -0.8, "vCPU_hours": 0.12, "longest_run": "Our DFT code, r²SCAN+D4 single point (24 atoms, 36 k-points, spin-polarised): 16 s on 4 vCPUs (AMD EPYC)"}, {"method": "r²SCAN+rVV10", "program": "our DFT code", "values": {"volume": 12.33, "a": 12.818, "b": 8.855, "c": 5.438, "β": 106.47}, "minus_measured": {"volume": -0.09, "a": -0.068, "b": -0.028, "c": -0.004, "β": -0.43}, "volume_above_measured_percent": -0.7, "vCPU_hours": 0.14, "longest_run": "Our DFT code, r²SCAN+rVV10 single point (24 atoms, 36 k-points, spin-polarised): 9 s on 16 vCPUs (AMD EPYC)"}, {"method": "SCAN", "program": "VASP 6.6.1", "values": {"volume": 12.34, "a": 12.822, "b": 8.859, "c": 5.439, "β": 106.46}, "minus_measured": {"volume": -0.08, "a": -0.064, "b": -0.024, "c": -0.003, "β": -0.44}, "volume_above_measured_percent": -0.6}], "hybrid functionals": [{"method": "B3LYP", "program": "our DFT code", "values": {"volume": 12.64, "a": 12.902, "b": 8.919, "c": 5.483, "β": 105.86}, "minus_measured": {"volume": 0.22, "a": 0.016, "b": 0.036, "c": 0.041, "β": -1.04}, "volume_above_measured_percent": 1.8, "vCPU_hours": 0.32, "longest_run": "Our DFT code, B3LYP relaxation (24 atoms, 12 k-points, 5 steps): 21 s on 16 vCPUs (AMD EPYC)"}, {"method": "HSE06", "program": "our DFT code", "values": {"volume": 12.44, "a": 12.869, "b": 8.881, "c": 5.447, "β": 106.49}, "minus_measured": {"volume": 0.02, "a": -0.017, "b": -0.002, "c": 0.005, "β": -0.41}, "volume_above_measured_percent": 0.1, "vCPU_hours": 0.29, "longest_run": "Our DFT code, HSE06 relaxation (24 atoms, 12 k-points, 3 steps): 21 s on 16 vCPUs (AMD EPYC)"}, {"method": "HSE06", "program": "VASP 6.6.1", "values": {"volume": 12.44, "a": 12.866, "b": 8.884, "c": 5.447, "β": 106.47}, "minus_measured": {"volume": 0.02, "a": -0.02, "b": 0.001, "c": 0.005, "β": -0.43}, "volume_above_measured_percent": 0.2}, {"method": "HSE06+D3", "program": "our DFT code", "values": {"volume": 12.16, "a": 12.757, "b": 8.82, "c": 5.408, "β": 106.4}, "minus_measured": {"volume": -0.26, "a": -0.129, "b": -0.063, "c": -0.034, "β": -0.5}, "volume_above_measured_percent": -2.1, "vCPU_hours": 0.29, "longest_run": "Our DFT code, HSE06+D3 relaxation (24 atoms, 12 k-points, 5 steps): 16 s on 16 vCPUs (AMD EPYC)"}, {"method": "HSEsol", "program": "our DFT code", "values": {"volume": 12.2, "a": 12.8, "b": 8.844, "c": 5.409, "β": 106.92}, "minus_measured": {"volume": -0.22, "a": -0.086, "b": -0.039, "c": -0.033, "β": 0.02}, "volume_above_measured_percent": -1.7, "vCPU_hours": 0.81, "longest_run": "Our DFT code, HSEsol relaxation (24 atoms, 12 k-points, 8 steps): 1.9 min on 16 vCPUs (AMD EPYC)"}, {"method": "PBE0", "program": "our DFT code", "values": {"volume": 12.43, "a": 12.866, "b": 8.88, "c": 5.446, "β": 106.49}, "minus_measured": {"volume": 0.01, "a": -0.02, "b": -0.003, "c": 0.004, "β": -0.41}, "volume_above_measured_percent": 0.1, "vCPU_hours": 0.3, "longest_run": "Our DFT code, PBE0 relaxation (24 atoms, 12 k-points, 5 steps): 18 s on 16 vCPUs (AMD EPYC)"}, {"method": "r²SCAN0", "program": "our DFT code", "values": {"volume": 12.24, "a": 12.802, "b": 8.835, "c": 5.422, "β": 106.66}, "minus_measured": {"volume": -0.18, "a": -0.084, "b": -0.048, "c": -0.02, "β": -0.24}, "volume_above_measured_percent": -1.4, "vCPU_hours": 0.32, "longest_run": "Our DFT code, r²SCAN0 relaxation (24 atoms, 12 k-points, 6 steps): 25 s on 16 vCPUs (AMD EPYC)"}, {"method": "r²SCANh", "program": "our DFT code", "values": {"volume": 12.34, "a": 12.833, "b": 8.858, "c": 5.439, "β": 106.57}, "minus_measured": {"volume": -0.08, "a": -0.053, "b": -0.025, "c": -0.003, "β": -0.33}, "volume_above_measured_percent": -0.6, "vCPU_hours": 0.3, "longest_run": "Our DFT code, r²SCANh relaxation (24 atoms, 12 k-points, 5 steps): 23 s on 16 vCPUs (AMD EPYC)"}]}, "without_a_value": [{"methods": ["r²SCAN-L in VASP"], "why": "Our set-up doesn't run it."}, {"methods": ["OFR2 in VASP"], "why": "Our set-up doesn't run it."}]}